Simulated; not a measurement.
{"formula": "YNiSb", "space_group": "F-43m", "property": "cell", "units": {"volume": "Å³ per atom", "a": "Å"}, "notes": ["The measured volume is a single paper's, mostly at room temperature, and other papers' can differ from it by 1 or 2%.", "A calculated cell leaves out zero-point and thermal expansion, unless its method names them.", "The starting structure is a measured one from the Crystallography Open Database, with 3 atoms in the primitive cell.", "The ground states with a U are in PBE+U (U = 6.2 eV on Ni).", "A method without structure_from relaxed the crystal itself. Its time sums all of its runs on this crystal, with any search of magnetic orders. A method with structure_from starts from that ground state, whose runs its time leaves out, and so does one with relaxed_again_from, which then relaxes the crystal by its own method. Runs on elements and free atoms, which many crystals share, are mostly left out too. Machines differ, so like runs' times can differ severalfold. K-points are counted before symmetry."], "measured": [{"quantity": "volume", "value": 20.96, "conditions": "at an unlisted temperature", "source": "Proc. Rare Earth Res. Conf., 11th 2, 642, 1974; COD 1523479"}, {"quantity": "a", "value": 6.312, "conditions": "at an unlisted temperature", "source": "Proc. Rare Earth Res. Conf., 11th 2, 642, 1974; COD 1523479"}], "calculated": {"the local density approximation": [{"method": "LDA", "program": "our DFT code", "values": {"volume": 19.96, "a": 6.211}, "minus_measured": {"volume": -1.0, "a": -0.101}, "volume_above_measured_percent": -4.7, "vCPU_hours": 0.024, "longest_run": "Our DFT code, LDA relaxation (3 atoms, 7×7×7 k-mesh, 4 steps): 6 s on 4 vCPUs (Intel Xeon)"}], "GGAs": [{"method": "BLYP", "program": "our DFT code", "values": {"volume": 22.6, "a": 6.473}, "minus_measured": {"volume": 1.64, "a": 0.161}, "volume_above_measured_percent": 7.8, "vCPU_hours": 0.027, "longest_run": "Our DFT code, BLYP relaxation (3 atoms, 7×7×7 k-mesh, 6 steps): 5 s on 4 vCPUs (AMD EPYC)"}, {"method": "PBE", "program": "VASP 6.6.1", "values": {"volume": 21.5, "a": 6.366}, "minus_measured": {"volume": 0.54, "a": 0.054}, "volume_above_measured_percent": 2.6}, {"method": "PBE", "program": "our DFT code", "values": {"volume": 21.47, "a": 6.363}, "minus_measured": {"volume": 0.51, "a": 0.051}, "volume_above_measured_percent": 2.4, "vCPU_hours": 0.024, "longest_run": "Our DFT code, PBE relaxation (3 atoms, 7×7×7 k-mesh, 4 steps): 6 s on 4 vCPUs (Intel Xeon)"}, {"method": "PBEsol", "program": "our DFT code", "values": {"volume": 20.54, "a": 6.27}, "minus_measured": {"volume": -0.42, "a": -0.042}, "volume_above_measured_percent": -2.0, "vCPU_hours": 0.026, "longest_run": "Our DFT code, PBEsol relaxation (3 atoms, 7×7×7 k-mesh, 5 steps): 7 s on 4 vCPUs (Intel Xeon)"}, {"method": "PBEsol", "program": "VASP 6.6.1", "values": {"volume": 20.53, "a": 6.269}, "minus_measured": {"volume": -0.43, "a": -0.043}, "volume_above_measured_percent": -2.0}, {"method": "revPBE", "program": "our DFT code", "values": {"volume": 21.89, "a": 6.404}, "minus_measured": {"volume": 0.93, "a": 0.092}, "volume_above_measured_percent": 4.4, "vCPU_hours": 0.023, "longest_run": "Our DFT code, revPBE single point (3 atoms, 5×5×5 k-mesh, spin-polarised): 4 s on 4 vCPUs (Intel Xeon)"}, {"method": "RPBE", "program": "our DFT code", "values": {"volume": 22.05, "a": 6.42}, "minus_measured": {"volume": 1.09, "a": 0.108}, "volume_above_measured_percent": 5.2, "vCPU_hours": 0.031, "longest_run": "Our DFT code, RPBE relaxation (3 atoms, 7×7×7 k-mesh, 7 steps): 10 s on 4 vCPUs (Intel Xeon)"}], "GGAs with dispersion forces": [{"method": "BEEF-vdW", "program": "VASP 6.6.1", "values": {"volume": 21.8, "a": 6.395}, "minus_measured": {"volume": 0.84, "a": 0.083}, "volume_above_measured_percent": 4.0}, {"method": "optB86b-vdW", "program": "VASP 6.6.1", "values": {"volume": 20.96, "a": 6.312}, "minus_measured": {"volume": 0.0, "a": 0.0}, "volume_above_measured_percent": 0.0}, {"method": "PBE+D3", "program": "our DFT code", "values": {"volume": 20.67, "a": 6.283}, "minus_measured": {"volume": -0.29, "a": -0.029}, "volume_above_measured_percent": -1.4, "vCPU_hours": 0.022, "longest_run": "Our DFT code, PBE+D3 single point (3 atoms, 5×5×5 k-mesh, spin-polarised): 4 s on 4 vCPUs (Intel Xeon)"}, {"method": "rev-vdW-DF2", "program": "VASP 6.6.1", "values": {"volume": 21.08, "a": 6.325}, "minus_measured": {"volume": 0.12, "a": 0.013}, "volume_above_measured_percent": 0.6}, {"method": "revPBE+D3", "program": "our DFT code", "values": {"volume": 20.35, "a": 6.251}, "minus_measured": {"volume": -0.61, "a": -0.061}, "volume_above_measured_percent": -2.9, "vCPU_hours": 0.023, "longest_run": "Our DFT code, revPBE+D3 single point (3 atoms, 5×5×5 k-mesh, spin-polarised): 4 s on 4 vCPUs (Intel Xeon)"}, {"method": "rVV10", "program": "VASP 6.6.1", "values": {"volume": 21.94, "a": 6.41}, "minus_measured": {"volume": 0.98, "a": 0.098}, "volume_above_measured_percent": 4.7}, {"method": "vdW-DF-cx", "program": "VASP 6.6.1", "values": {"volume": 20.67, "a": 6.283}, "minus_measured": {"volume": -0.29, "a": -0.029}, "volume_above_measured_percent": -1.4}, {"method": "vdW-DF2", "program": "VASP 6.6.1", "values": {"volume": 23.3, "a": 6.539}, "minus_measured": {"volume": 2.34, "a": 0.227}, "volume_above_measured_percent": 11.2}, {"method": "vdW-DF3-opt2", "program": "VASP 6.6.1", "values": {"volume": 21.01, "a": 6.317}, "minus_measured": {"volume": 0.05, "a": 0.005}, "volume_above_measured_percent": 0.2}], "meta-GGAs": [{"method": "LAK", "program": "VASP 6.6.1", "values": {"volume": 22.1, "a": 6.424}, "minus_measured": {"volume": 1.14, "a": 0.112}, "volume_above_measured_percent": 5.4}, {"method": "MS2", "program": "VASP 6.6.1", "values": {"volume": 20.83, "a": 6.299}, "minus_measured": {"volume": -0.13, "a": -0.013}, "volume_above_measured_percent": -0.6}, {"method": "revTPSS", "program": "VASP 6.6.1", "values": {"volume": 20.71, "a": 6.287}, "minus_measured": {"volume": -0.25, "a": -0.025}, "volume_above_measured_percent": -1.2}, {"method": "r²SCAN", "program": "our DFT code", "values": {"volume": 21.14, "a": 6.33}, "minus_measured": {"volume": 0.18, "a": 0.018}, "volume_above_measured_percent": 0.9, "vCPU_hours": 0.037, "longest_run": "Our DFT code, r²SCAN relaxation (3 atoms, 7×7×7 k-mesh, 4 steps): 9 s on 4 vCPUs (Intel Xeon)"}, {"method": "r²SCAN", "program": "ABINIT 10.8.3", "values": {"volume": 21.19, "a": 6.336}, "minus_measured": {"volume": 0.23, "a": 0.024}, "volume_above_measured_percent": 1.1}, {"method": "r²SCAN+D3", "program": "our DFT code", "values": {"volume": 20.79, "a": 6.295}, "minus_measured": {"volume": -0.17, "a": -0.017}, "volume_above_measured_percent": -0.8, "vCPU_hours": 0.041, "longest_run": "Our DFT code, r²SCAN+D3 single point (3 atoms, 5×5×5 k-mesh, spin-polarised): 8 s on 4 vCPUs (Intel Xeon)"}, {"method": "r²SCAN+D4", "program": "our DFT code", "values": {"volume": 20.94, "a": 6.311}, "minus_measured": {"volume": -0.02, "a": -0.001}, "volume_above_measured_percent": -0.1, "vCPU_hours": 0.037, "longest_run": "Our DFT code, r²SCAN+D4 relaxation (3 atoms, 7×7×7 k-mesh, 4 steps): 10 s on 4 vCPUs (Intel Xeon)"}, {"method": "r²SCAN+rVV10", "program": "our DFT code", "values": {"volume": 20.9, "a": 6.306}, "minus_measured": {"volume": -0.06, "a": -0.006}, "volume_above_measured_percent": -0.3, "vCPU_hours": 0.066, "longest_run": "Our DFT code, r²SCAN+rVV10 relaxation (3 atoms, 7×7×7 k-mesh, 4 steps): 15 s on 4 vCPUs (Intel Xeon)"}], "functionals with a Hubbard U": [{"method": "PBE+U", "program": "our DFT code", "values": {"volume": 21.66, "a": 6.381}, "minus_measured": {"volume": 0.7, "a": 0.069}, "volume_above_measured_percent": 3.3, "vCPU_hours": 0.12, "longest_run": "Our DFT code, PBE+U single point with band energies (3 atoms, 15×15×15 k-mesh, bands at 132 k-points): 27 s on 4 vCPUs (Intel Xeon)"}], "hybrid functionals": [{"method": "B3LYP", "program": "our DFT code", "values": {"volume": 21.95, "a": 6.41}, "minus_measured": {"volume": 0.99, "a": 0.098}, "volume_above_measured_percent": 4.7, "vCPU_hours": 0.6, "longest_run": "Our DFT code, B3LYP relaxation (3 atoms, 5×5×5 k-mesh, 4 steps): 41 s on 16 vCPUs (Intel Xeon)"}, {"method": "HSE06", "program": "our DFT code", "values": {"volume": 21.01, "a": 6.317}, "minus_measured": {"volume": 0.05, "a": 0.005}, "volume_above_measured_percent": 0.2, "vCPU_hours": 0.38, "longest_run": "Our DFT code, HSE06 relaxation (3 atoms, 5×5×5 k-mesh, 4 steps): 25 s on 16 vCPUs (Intel Xeon)"}, {"method": "HSE06+D3", "program": "our DFT code", "values": {"volume": 19.96, "a": 6.21}, "minus_measured": {"volume": -1.0, "a": -0.102}, "volume_above_measured_percent": -4.8, "vCPU_hours": 0.59, "longest_run": "Our DFT code, HSE06+D3 relaxation (3 atoms, 5×5×5 k-mesh, 5 steps): 52 s on 16 vCPUs (Intel Xeon)"}, {"method": "HSEsol", "program": "our DFT code", "values": {"volume": 20.4, "a": 6.256}, "minus_measured": {"volume": -0.56, "a": -0.056}, "volume_above_measured_percent": -2.6, "vCPU_hours": 0.42, "longest_run": "Our DFT code, HSEsol single point with band energies (3 atoms, 6×6×6 k-mesh, bands at 1 k-point): 28 s on 16 vCPUs (AMD EPYC)"}, {"method": "PBE0", "program": "our DFT code", "values": {"volume": 20.99, "a": 6.316}, "minus_measured": {"volume": 0.03, "a": 0.004}, "volume_above_measured_percent": 0.2, "vCPU_hours": 0.42, "longest_run": "Our DFT code, PBE0 single point (3 atoms, 5×5×5 k-mesh, spin-polarised): 33 s on 16 vCPUs (Intel Xeon)"}, {"method": "r²SCAN0", "program": "our DFT code", "values": {"volume": 20.86, "a": 6.303}, "minus_measured": {"volume": -0.1, "a": -0.009}, "volume_above_measured_percent": -0.4, "vCPU_hours": 0.43, "longest_run": "Our DFT code, r²SCAN0 relaxation (3 atoms, 5×5×5 k-mesh, 4 steps): 27 s on 16 vCPUs (AMD EPYC)"}, {"method": "r²SCANh", "program": "our DFT code", "values": {"volume": 21.01, "a": 6.317}, "minus_measured": {"volume": 0.05, "a": 0.005}, "volume_above_measured_percent": 0.3, "vCPU_hours": 0.72, "longest_run": "Our DFT code, r²SCANh relaxation (3 atoms, 5×5×5 k-mesh, 4 steps): 54 s on 16 vCPUs (AMD EPYC)"}]}, "without_a_value": [{"methods": ["AM05 in VASP"], "why": "Our set-up doesn't run it."}, {"methods": ["optB88-vdW in VASP"], "why": "Our set-up doesn't run it."}, {"methods": ["r²SCAN in VASP"], "why": "It gave no result. The structure did not settle into a minimum."}, {"methods": ["SCAN in VASP"], "why": "Our set-up doesn't run it."}, {"methods": ["r²SCAN-L in VASP"], "why": "Our set-up doesn't run it."}, {"methods": ["OFR2 in VASP"], "why": "Our set-up doesn't run it."}]}